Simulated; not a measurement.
{"formula": "CdTe", "space_group": "F-43m", "property": "stiffness", "units": {"bulk modulus": "GPa", "elastic constant C₁₁": "GPa", "elastic constant C₁₂": "GPa", "elastic constant C₄₄": "GPa", "hardness": "GPa"}, "notes": ["Crystals usually soften as they warm, so a modulus that is measured at room temperature tends to lie below the true one at 0 K.", "A hardness depends on the load, and on the sample's defects and grain size.", "The starting structure is a measured one from the Crystallography Open Database, with 2 atoms in the primitive cell.", "A method without structure_from relaxed the crystal itself. Its time sums all of its runs on this crystal, with any search of magnetic orders. A method with structure_from starts from that ground state, whose runs its time leaves out, and so does one with relaxed_again_from, which then relaxes the crystal by its own method. Runs on elements and free atoms, which many crystals share, are mostly left out too. Machines differ, so like runs' times can differ severalfold. K-points are counted before symmetry."], "measured": [{"quantity": "bulk modulus", "value": 42.4, "source": "quoted by Toher et al., arXiv:1611.05714, 2016"}, {"quantity": "elastic constant C₁₁", "value": 53.8, "conditions": "at room temperature, on a single crystal", "source": "quoted by Yousefpour and Bhattacharya, arXiv:2612.09144, 2026"}, {"quantity": "elastic constant C₁₂", "value": 37.4, "conditions": "at room temperature, on a single crystal", "source": "quoted by Yousefpour and Bhattacharya, arXiv:2612.09144, 2026"}, {"quantity": "elastic constant C₄₄", "value": 20.2, "conditions": "at room temperature, on a single crystal", "source": "quoted by Yousefpour and Bhattacharya, arXiv:2612.09144, 2026"}, {"quantity": "hardness", "value": 0.53, "conditions": "roughly, a Knoop hardness, near room temperature, on a single crystal", "source": "quoted by Cho et al., arXiv:2605.29079, 2026"}], "calculated": {"learned potentials": [{"method": "PET-MAD, Reuss's bound at 300 K, on a structure that the potential relaxed and DFT didn't", "program": "the learned potential PET-MAD", "relaxed_again_from": "r²SCAN+rVV10", "calculation": "quasi-harmonic phonons in a learned potential", "values": {"bulk modulus": 36.5}, "details": {"bulk modulus": "and 37.5 at 0 K without vibrations"}, "minus_measured": {"bulk modulus": -5.9}, "vCPU_hours": 0.048, "longest_run": "The learned potential PET-MAD, relaxation, and quasi-harmonic phonons in supercells (2-atom unit cell): 30 s on 4 vCPUs (AMD EPYC)"}, {"method": "PET-OMAD, Reuss's bound at 300 K, on a structure that the potential relaxed and DFT didn't", "program": "the learned potential PET-OMAD", "relaxed_again_from": "r²SCAN+rVV10", "calculation": "quasi-harmonic phonons in a learned potential", "values": {"bulk modulus": 39.3}, "details": {"bulk modulus": "and 40.2 at 0 K without vibrations"}, "minus_measured": {"bulk modulus": -3.1}, "vCPU_hours": 0.032, "longest_run": "The learned potential PET-OMAD, relaxation, and quasi-harmonic phonons in supercells (2-atom unit cell): 20 s on 4 vCPUs (AMD EPYC)"}], "the local density approximation": [{"method": "LDA", "program": "our DFT code", "structure_from": "LDA", "calculation": "small strains", "values": {"bulk modulus": 46.0, "elastic constant C₁₁": 58.3, "elastic constant C₁₂": 39.9, "elastic constant C₄₄": 21.6}, "minus_measured": {"bulk modulus": 3.6, "elastic constant C₁₁": 4.5, "elastic constant C₁₂": 2.5, "elastic constant C₄₄": 1.4}, "vCPU_hours": 0.028, "longest_run": "Our DFT code, LDA relaxation in a fixed cell for the elastic constants (2 atoms, 9×9×9 k-mesh, 3 steps): 13 s on 4 vCPUs (Intel Xeon)"}], "GGAs": [{"method": "AM05", "program": "VASP 6.6.1", "structure_from": "AM05", "calculation": "small strains", "values": {"bulk modulus": 38.4, "elastic constant C₁₁": 50.6, "elastic constant C₁₂": 32.3, "elastic constant C₄₄": 20.5}, "minus_measured": {"bulk modulus": -4.0, "elastic constant C₁₁": -3.2, "elastic constant C₁₂": -5.1, "elastic constant C₄₄": 0.3}}, {"method": "BLYP", "program": "our DFT code", "structure_from": "BLYP", "calculation": "small strains", "values": {"bulk modulus": 29.2, "elastic constant C₁₁": 40.2, "elastic constant C₁₂": 23.7, "elastic constant C₄₄": 17.8}, "minus_measured": {"bulk modulus": -13.2, "elastic constant C₁₁": -13.6, "elastic constant C₁₂": -13.7, "elastic constant C₄₄": -2.4}, "vCPU_hours": 0.21, "longest_run": "Our DFT code, BLYP relaxation in a fixed cell for the elastic constants (2 atoms, 17×17×17 k-mesh, 2 steps): 33 s on 16 vCPUs (Intel Xeon)"}, {"method": "PBE", "program": "our DFT code", "structure_from": "PBE", "calculation": "small strains", "values": {"bulk modulus": 35.1, "elastic constant C₁₁": 46.1, "elastic constant C₁₂": 29.7, "elastic constant C₄₄": 18.6}, "minus_measured": {"bulk modulus": -7.3, "elastic constant C₁₁": -7.7, "elastic constant C₁₂": -7.7, "elastic constant C₄₄": -1.6}, "vCPU_hours": 0.027, "longest_run": "Our DFT code, PBE relaxation in a fixed cell for the elastic constants (2 atoms, 9×9×9 k-mesh, 3 steps): 12 s on 4 vCPUs (Intel Xeon)"}, {"method": "PBEsol", "program": "our DFT code", "structure_from": "PBEsol", "calculation": "small strains", "values": {"bulk modulus": 41.3, "elastic constant C₁₁": 52.7, "elastic constant C₁₂": 35.6, "elastic constant C₄₄": 19.8}, "minus_measured": {"bulk modulus": -1.1, "elastic constant C₁₁": -1.1, "elastic constant C₁₂": -1.8, "elastic constant C₄₄": -0.4}, "vCPU_hours": 0.026, "longest_run": "Our DFT code, PBEsol relaxation in a fixed cell for the elastic constants (2 atoms, 9×9×9 k-mesh, 3 steps): 12 s on 4 vCPUs (Intel Xeon)"}, {"method": "PBEsol, Reuss's bound at 300 K, on the crystal relaxed again in that", "program": "Our DFT code; the learned potential PET-OMAD; the learned potential PET-MAD; the learned potential PET-OMat", "relaxed_again_from": "r²SCAN+rVV10", "calculation": "quasi-harmonic phonons", "notes": ["Learned potentials only chose its wavevectors and screened its stability."], "values": {"bulk modulus": 40.5}, "details": {"bulk modulus": "and 41.4 at 0 K without vibrations"}, "minus_measured": {"bulk modulus": -1.9}, "vCPU_hours": 6.1, "longest_run": "Our DFT code, PBEsol single point (12 atoms, 150 k-points): 72 s on 16 vCPUs (Intel Xeon)"}, {"method": "revPBE", "program": "our DFT code", "structure_from": "revPBE", "calculation": "small strains", "values": {"bulk modulus": 31.4, "elastic constant C₁₁": 42.3, "elastic constant C₁₂": 26.0, "elastic constant C₄₄": 17.9}, "minus_measured": {"bulk modulus": -11.0, "elastic constant C₁₁": -11.5, "elastic constant C₁₂": -11.4, "elastic constant C₄₄": -2.3}, "vCPU_hours": 0.028, "longest_run": "Our DFT code, revPBE relaxation in a fixed cell for the elastic constants (2 atoms, 9×9×9 k-mesh, 3 steps): 13 s on 4 vCPUs (Intel Xeon)"}, {"method": "RPBE", "program": "our DFT code", "structure_from": "RPBE", "calculation": "small strains", "values": {"bulk modulus": 30.3, "elastic constant C₁₁": 41.1, "elastic constant C₁₂": 24.9, "elastic constant C₄₄": 17.5}, "minus_measured": {"bulk modulus": -12.1, "elastic constant C₁₁": -12.7, "elastic constant C₁₂": -12.5, "elastic constant C₄₄": -2.7}, "vCPU_hours": 0.023, "longest_run": "Our DFT code, RPBE relaxation in a fixed cell for the elastic constants (2 atoms, 9×9×9 k-mesh, 3 steps): 11 s on 4 vCPUs (Intel Xeon)"}], "GGAs with dispersion forces": [{"method": "BEEF-vdW", "program": "VASP 6.6.1", "structure_from": "BEEF-vdW", "calculation": "small strains", "values": {"bulk modulus": 32.2, "elastic constant C₁₁": 42.2, "elastic constant C₁₂": 27.1, "elastic constant C₄₄": 16.8}, "minus_measured": {"bulk modulus": -10.2, "elastic constant C₁₁": -11.6, "elastic constant C₁₂": -10.3, "elastic constant C₄₄": -3.4}}, {"method": "optB86b-vdW", "program": "VASP 6.6.1", "structure_from": "optB86b-vdW", "calculation": "small strains", "values": {"bulk modulus": 38.9, "elastic constant C₁₁": 48.9, "elastic constant C₁₂": 34.0, "elastic constant C₄₄": 18.1}, "minus_measured": {"bulk modulus": -3.5, "elastic constant C₁₁": -4.9, "elastic constant C₁₂": -3.4, "elastic constant C₄₄": -2.1}}, {"method": "optB88-vdW", "program": "VASP 6.6.1", "structure_from": "optB88-vdW", "calculation": "small strains", "values": {"bulk modulus": 37.5, "elastic constant C₁₁": 47.2, "elastic constant C₁₂": 32.6, "elastic constant C₄₄": 17.6}, "minus_measured": {"bulk modulus": -4.9, "elastic constant C₁₁": -6.6, "elastic constant C₁₂": -4.8, "elastic constant C₄₄": -2.6}}, {"method": "PBE+D3", "program": "our DFT code", "structure_from": "PBE+D3", "calculation": "small strains", "values": {"bulk modulus": 40.0, "elastic constant C₁₁": 49.8, "elastic constant C₁₂": 35.1, "elastic constant C₄₄": 18.1}, "minus_measured": {"bulk modulus": -2.4, "elastic constant C₁₁": -4.0, "elastic constant C₁₂": -2.3, "elastic constant C₄₄": -2.1}, "vCPU_hours": 0.02, "longest_run": "Our DFT code, PBE+D3 relaxation in a fixed cell for the elastic constants (2 atoms, 9×9×9 k-mesh, 3 steps): 9 s on 4 vCPUs (AMD EPYC)"}, {"method": "rev-vdW-DF2", "program": "VASP 6.6.1", "structure_from": "rev-vdW-DF2", "calculation": "small strains", "values": {"bulk modulus": 38.1, "elastic constant C₁₁": 48.2, "elastic constant C₁₂": 33.1, "elastic constant C₄₄": 18.2}, "minus_measured": {"bulk modulus": -4.3, "elastic constant C₁₁": -5.6, "elastic constant C₁₂": -4.3, "elastic constant C₄₄": -2.0}}, {"method": "revPBE+D3", "program": "our DFT code", "structure_from": "revPBE+D3", "calculation": "small strains", "values": {"bulk modulus": 40.8, "elastic constant C₁₁": 49.3, "elastic constant C₁₂": 36.5, "elastic constant C₄₄": 16.7}, "minus_measured": {"bulk modulus": -1.6, "elastic constant C₁₁": -4.5, "elastic constant C₁₂": -0.9, "elastic constant C₄₄": -3.5}, "vCPU_hours": 0.027, "longest_run": "Our DFT code, revPBE+D3 relaxation in a fixed cell for the elastic constants (2 atoms, 9×9×9 k-mesh, 3 steps): 12 s on 4 vCPUs (Intel Xeon)"}, {"method": "rVV10", "program": "VASP 6.6.1", "structure_from": "rVV10", "calculation": "small strains", "values": {"bulk modulus": 36.8, "elastic constant C₁₁": 46.1, "elastic constant C₁₂": 32.1, "elastic constant C₄₄": 17.1}, "minus_measured": {"bulk modulus": -5.6, "elastic constant C₁₁": -7.7, "elastic constant C₁₂": -5.3, "elastic constant C₄₄": -3.1}}, {"method": "vdW-DF-cx", "program": "VASP 6.6.1", "structure_from": "vdW-DF-cx", "calculation": "small strains", "values": {"bulk modulus": 40.1, "elastic constant C₁₁": 50.1, "elastic constant C₁₂": 35.0, "elastic constant C₄₄": 18.6}, "minus_measured": {"bulk modulus": -2.3, "elastic constant C₁₁": -3.7, "elastic constant C₁₂": -2.4, "elastic constant C₄₄": -1.6}}, {"method": "vdW-DF2", "program": "VASP 6.6.1", "structure_from": "vdW-DF2", "calculation": "small strains", "values": {"bulk modulus": 29.1, "elastic constant C₁₁": 37.9, "elastic constant C₁₂": 24.7, "elastic constant C₄₄": 15.4}, "minus_measured": {"bulk modulus": -13.3, "elastic constant C₁₁": -15.9, "elastic constant C₁₂": -12.7, "elastic constant C₄₄": -4.8}}, {"method": "vdW-DF3-opt2", "program": "VASP 6.6.1", "structure_from": "vdW-DF3-opt2", "calculation": "small strains", "values": {"bulk modulus": 39.1, "elastic constant C₁₁": 49.2, "elastic constant C₁₂": 34.0, "elastic constant C₄₄": 18.4}, "minus_measured": {"bulk modulus": -3.3, "elastic constant C₁₁": -4.6, "elastic constant C₁₂": -3.4, "elastic constant C₄₄": -1.8}}], "meta-GGAs": [{"method": "LAK", "program": "VASP 6.6.1", "structure_from": "LAK", "calculation": "small strains", "values": {"bulk modulus": 36.2, "elastic constant C₁₁": 47.5, "elastic constant C₁₂": 30.5, "elastic constant C₄₄": 17.7}, "minus_measured": {"bulk modulus": -6.2, "elastic constant C₁₁": -6.3, "elastic constant C₁₂": -6.9, "elastic constant C₄₄": -2.5}}, {"method": "MS2", "program": "VASP 6.6.1", "structure_from": "MS2", "calculation": "small strains", "values": {"bulk modulus": 40.2, "elastic constant C₁₁": 51.5, "elastic constant C₁₂": 34.6, "elastic constant C₄₄": 19.6}, "minus_measured": {"bulk modulus": -2.2, "elastic constant C₁₁": -2.3, "elastic constant C₁₂": -2.8, "elastic constant C₄₄": -0.6}}, {"method": "OFR2", "program": "VASP 6.6.1", "structure_from": "OFR2", "calculation": "small strains", "values": {"bulk modulus": 41.5, "elastic constant C₁₁": 52.4, "elastic constant C₁₂": 36.0, "elastic constant C₄₄": 19.3}, "minus_measured": {"bulk modulus": -0.9, "elastic constant C₁₁": -1.4, "elastic constant C₁₂": -1.4, "elastic constant C₄₄": -0.9}}, {"method": "revTPSS", "program": "VASP 6.6.1", "structure_from": "revTPSS", "calculation": "small strains", "values": {"bulk modulus": 37.6, "elastic constant C₁₁": 48.0, "elastic constant C₁₂": 32.4, "elastic constant C₄₄": 18.3}, "minus_measured": {"bulk modulus": -4.8, "elastic constant C₁₁": -5.8, "elastic constant C₁₂": -5.0, "elastic constant C₄₄": -1.9}}, {"method": "r²SCAN", "program": "our DFT code", "structure_from": "r²SCAN", "calculation": "small strains", "values": {"bulk modulus": 40.3, "elastic constant C₁₁": 51.5, "elastic constant C₁₂": 34.7, "elastic constant C₄₄": 19.8}, "minus_measured": {"bulk modulus": -2.1, "elastic constant C₁₁": -2.3, "elastic constant C₁₂": -2.7, "elastic constant C₄₄": -0.4}, "vCPU_hours": 0.047, "longest_run": "Our DFT code, r²SCAN relaxation in a fixed cell for the elastic constants (2 atoms, 7×7×7 k-mesh, 3 steps): 21 s on 4 vCPUs (Intel Xeon)"}, {"method": "r²SCAN", "program": "VASP 6.6.1", "structure_from": "r²SCAN", "calculation": "small strains", "values": {"bulk modulus": 40.5, "elastic constant C₁₁": 51.8, "elastic constant C₁₂": 34.8, "elastic constant C₄₄": 20.3}, "minus_measured": {"bulk modulus": -1.9, "elastic constant C₁₁": -2.0, "elastic constant C₁₂": -2.6, "elastic constant C₄₄": 0.1}}, {"method": "r²SCAN+D3", "program": "our DFT code", "structure_from": "r²SCAN+D3", "calculation": "small strains", "values": {"bulk modulus": 42.1, "elastic constant C₁₁": 53.0, "elastic constant C₁₂": 36.7, "elastic constant C₄₄": 19.8}, "minus_measured": {"bulk modulus": -0.3, "elastic constant C₁₁": -0.8, "elastic constant C₁₂": -0.7, "elastic constant C₄₄": -0.4}, "vCPU_hours": 0.027, "longest_run": "Our DFT code, r²SCAN+D3 relaxation in a fixed cell for the elastic constants (2 atoms, 7×7×7 k-mesh, 3 steps): 12 s on 4 vCPUs (Intel Xeon)"}, {"method": "r²SCAN+D4", "program": "our DFT code", "structure_from": "r²SCAN+D4", "calculation": "small strains", "values": {"bulk modulus": 41.6, "elastic constant C₁₁": 52.6, "elastic constant C₁₂": 36.1, "elastic constant C₄₄": 19.8}, "minus_measured": {"bulk modulus": -0.8, "elastic constant C₁₁": -1.2, "elastic constant C₁₂": -1.3, "elastic constant C₄₄": -0.4}, "vCPU_hours": 0.037, "longest_run": "Our DFT code, r²SCAN+D4 relaxation in a fixed cell for the elastic constants (2 atoms, 7×7×7 k-mesh, 3 steps): 13 s on 4 vCPUs (Intel Xeon)"}, {"method": "r²SCAN+rVV10", "program": "our DFT code", "structure_from": "r²SCAN+rVV10", "calculation": "small strains", "values": {"bulk modulus": 42.4, "elastic constant C₁₁": 53.1, "elastic constant C₁₂": 37.1, "elastic constant C₄₄": 19.4}, "minus_measured": {"bulk modulus": 0.0, "elastic constant C₁₁": -0.7, "elastic constant C₁₂": -0.3, "elastic constant C₄₄": -0.8}, "vCPU_hours": 0.057, "longest_run": "Our DFT code, r²SCAN+rVV10 relaxation in a fixed cell for the elastic constants (2 atoms, 7×7×7 k-mesh, 3 steps): 26 s on 4 vCPUs (Intel Xeon)"}, {"method": "r²SCAN+rVV10, Reuss's bound at 300 K", "program": "Our DFT code; the learned potential PET-OMAD; the learned potential PET-MAD; the learned potential PET-OMat", "structure_from": "r²SCAN+rVV10", "calculation": "quasi-harmonic phonons", "notes": ["Learned potentials only chose its wavevectors and screened its stability."], "values": {"bulk modulus": 42.0}, "details": {"bulk modulus": "and 42.7 at 0 K without vibrations"}, "minus_measured": {"bulk modulus": -0.4}, "vCPU_hours": 22, "longest_run": "Our DFT code, r²SCAN+rVV10 single point (12 atoms, 4×4×4 k-mesh): 5.0 min on 16 vCPUs (Intel Xeon)"}, {"method": "SCAN", "program": "VASP 6.6.1", "structure_from": "SCAN", "calculation": "small strains", "values": {"bulk modulus": 40.2, "elastic constant C₁₁": 52.2, "elastic constant C₁₂": 34.2, "elastic constant C₄₄": 20.4}, "minus_measured": {"bulk modulus": -2.2, "elastic constant C₁₁": -1.6, "elastic constant C₁₂": -3.2, "elastic constant C₄₄": 0.2}}], "hybrid functionals": [{"method": "B3LYP", "program": "our DFT code", "structure_from": "B3LYP", "calculation": "small strains in a hybrid", "notes": ["Our DFT code strained the relaxed crystal in B3LYP. Its stresses are corrected for a coarse k-mesh by runs of r²SCAN."], "values": {"bulk modulus": 34.1, "elastic constant C₁₁": 46.6, "elastic constant C₁₂": 27.9, "elastic constant C₄₄": 20.3}, "minus_measured": {"bulk modulus": -8.3, "elastic constant C₁₁": -7.2, "elastic constant C₁₂": -9.5, "elastic constant C₄₄": 0.1}, "vCPU_hours": 0.28, "longest_run": "Our DFT code, r²SCAN relaxation in a fixed cell for the elastic constants (2 atoms, 9×9×9 k-mesh, 3 steps): 43 s on 4 vCPUs (AMD EPYC)"}, {"method": "HSE06", "program": "our DFT code", "structure_from": "HSE06", "calculation": "small strains in HSE06", "notes": ["Our DFT code strained the relaxed crystal in HSE06. Its stresses are corrected for a coarse k-mesh by runs of r²SCAN."], "values": {"bulk modulus": 38.7, "elastic constant C₁₁": 51.0, "elastic constant C₁₂": 32.6, "elastic constant C₄₄": 21.0}, "minus_measured": {"bulk modulus": -3.7, "elastic constant C₁₁": -2.8, "elastic constant C₁₂": -4.8, "elastic constant C₄₄": 0.8}, "vCPU_hours": 0.23, "longest_run": "Our DFT code, HSE06 relaxation in a fixed cell for the elastic constants (2 atoms, 4×4×4 k-mesh, 2 steps): 27 s on 16 vCPUs (Intel Xeon)"}, {"method": "HSE06+D3", "program": "our DFT code", "structure_from": "HSE06+D3", "calculation": "small strains in HSE06", "notes": ["Our DFT code strained the relaxed crystal in HSE06+D3. Its stresses are corrected for a coarse k-mesh by runs of r²SCAN+rVV10."], "values": {"bulk modulus": 46.0, "elastic constant C₁₁": 56.9, "elastic constant C₁₂": 40.6, "elastic constant C₄₄": 20.6}, "minus_measured": {"bulk modulus": 3.6, "elastic constant C₁₁": 3.1, "elastic constant C₁₂": 3.2, "elastic constant C₄₄": 0.4}, "vCPU_hours": 0.28, "longest_run": "Our DFT code, HSE06+D3 relaxation in a fixed cell for the elastic constants (2 atoms, 4×4×4 k-mesh, 3 steps): 25 s on 16 vCPUs (Intel Xeon)"}, {"method": "HSEsol", "program": "our DFT code", "structure_from": "HSEsol", "calculation": "small strains in a hybrid", "notes": ["Our DFT code strained the relaxed crystal in HSEsol. Its stresses are corrected for a coarse k-mesh by runs of r²SCAN."], "values": {"bulk modulus": 44.1, "elastic constant C₁₁": 56.8, "elastic constant C₁₂": 37.8, "elastic constant C₄₄": 21.8}, "minus_measured": {"bulk modulus": 1.7, "elastic constant C₁₁": 3.0, "elastic constant C₁₂": 0.4, "elastic constant C₄₄": 1.6}, "vCPU_hours": 0.37, "longest_run": "Our DFT code, HSEsol relaxation in a fixed cell for the elastic constants (2 atoms, 4×4×4 k-mesh, 3 steps): 34 s on 16 vCPUs (AMD EPYC)"}, {"method": "PBE0", "program": "our DFT code", "structure_from": "PBE0", "calculation": "small strains in a hybrid", "notes": ["Our DFT code strained the relaxed crystal in PBE0. Its stresses are corrected for a coarse k-mesh by runs of r²SCAN."], "values": {"bulk modulus": 39.4, "elastic constant C₁₁": 51.8, "elastic constant C₁₂": 33.2, "elastic constant C₄₄": 21.3}, "minus_measured": {"bulk modulus": -3.0, "elastic constant C₁₁": -2.0, "elastic constant C₁₂": -4.2, "elastic constant C₄₄": 1.1}, "vCPU_hours": 0.3, "longest_run": "Our DFT code, PBE0 relaxation in a fixed cell for the elastic constants (2 atoms, 4×4×4 k-mesh, 2 steps): 29 s on 16 vCPUs (Intel Xeon)"}, {"method": "r²SCAN0", "program": "our DFT code", "structure_from": "r²SCAN0", "calculation": "small strains in a hybrid", "notes": ["Our DFT code strained the relaxed crystal in r²SCAN0. Its stresses are corrected for a coarse k-mesh by runs of r²SCAN."], "values": {"bulk modulus": 42.2, "elastic constant C₁₁": 54.6, "elastic constant C₁₂": 36.0, "elastic constant C₄₄": 22.0}, "minus_measured": {"bulk modulus": -0.2, "elastic constant C₁₁": 0.8, "elastic constant C₁₂": -1.4, "elastic constant C₄₄": 1.8}, "vCPU_hours": 0.43, "longest_run": "Our DFT code, r²SCAN0 relaxation in a fixed cell for the elastic constants (2 atoms, 4×4×4 k-mesh, 2 steps): 55 s on 16 vCPUs (AMD EPYC)"}, {"method": "r²SCANh", "program": "our DFT code", "structure_from": "r²SCANh", "calculation": "small strains in a hybrid", "notes": ["Our DFT code strained the relaxed crystal in r²SCANh. Its stresses are corrected for a coarse k-mesh by runs of r²SCAN."], "values": {"bulk modulus": 40.7, "elastic constant C₁₁": 52.5, "elastic constant C₁₂": 34.8, "elastic constant C₄₄": 20.9}, "minus_measured": {"bulk modulus": -1.7, "elastic constant C₁₁": -1.3, "elastic constant C₁₂": -2.6, "elastic constant C₄₄": 0.7}, "vCPU_hours": 0.36, "longest_run": "Our DFT code, r²SCANh relaxation in a fixed cell for the elastic constants (2 atoms, 4×4×4 k-mesh, 2 steps): 31 s on 16 vCPUs (AMD EPYC)"}], "the RPA": [{"method": "RPA", "program": "VASP 6.6.1; our DFT code", "structure_from": "r²SCAN+rVV10", "calculation": "the RPA on the bulk modulus", "uncertainty_of_the_calculation": {"bulk modulus": 2.4}, "values": {"bulk modulus": 43.0}, "minus_measured": {"bulk modulus": 0.6}}], "quantum Monte Carlo and coupled clusters": [{"method": "AFQMC, under hydrostatic pressure", "program": "Our DFT code; VASP 6.6.1", "structure_from": "r²SCAN+rVV10", "calculation": "AFQMC on the volume", "qualified_as": {"bulk modulus": "in a supercell of 8 atoms, carried to the infinite crystal by the RPA"}, "uncertainty_of_the_calculation": {"bulk modulus": 4.0}, "notes": ["Our DFT code calculated the energy by auxiliary-field quantum Monte Carlo (AFQMC) at 31.35, 34.65 and 38.30 Å³ per atom, in a supercell of 8 atoms at one k-point, with a basis made from PBEsol's orbitals. VASP carried it to the infinite crystal by the random-phase approximation (RPA) on Hartree–Fock orbitals."], "values": {"bulk modulus": 42.5}, "minus_measured": {"bulk modulus": 0.1}}]}, "without_a_value": [{"methods": ["quasi-harmonic phonons in a learned potential (potential: PET-OMat)"], "why": "It ran, and gave no value of this that we count."}]}